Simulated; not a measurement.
{"formula": "RuSe2", "space_group": "Pa-3", "property": "cell", "units": {"volume": "Å³ per atom", "a": "Å"}, "notes": ["The measured volume is a single paper's, mostly at room temperature, and other papers' can differ from it by 1 or 2%.", "A calculated cell leaves out zero-point and thermal expansion, unless its method names them.", "The starting structure is a measured one from the Crystallography Open Database, with 12 atoms in the primitive cell.", "A method without structure_from relaxed the crystal itself. Its time sums all of its runs on this crystal, with any search of magnetic orders. A method with structure_from starts from that ground state, whose runs its time leaves out, and so does one with relaxed_again_from, which then relaxes the crystal by its own method. Runs on elements and free atoms, which many crystals share, are mostly left out too. Machines differ, so like runs' times can differ severalfold. K-points are counted before symmetry."], "measured": [{"quantity": "volume", "value": 17.41, "conditions": "at an unlisted temperature", "source": "Lutz et al., Acta Crystallographica C, 1990; COD 9014395"}, {"quantity": "a", "value": 5.934, "conditions": "at an unlisted temperature", "source": "Lutz et al., Acta Crystallographica C, 1990; COD 9014395"}], "calculated": {"the local density approximation": [{"method": "LDA", "program": "our DFT code", "values": {"volume": 16.95, "a": 5.881}, "minus_measured": {"volume": -0.46, "a": -0.053}, "volume_above_measured_percent": -2.7, "vCPU_hours": 0.052, "longest_run": "Our DFT code, LDA single point with band energies (12 atoms, 108 k-points, bands at 66 k-points): 10 s on 4 vCPUs (Intel Xeon)"}], "GGAs": [{"method": "AM05", "program": "VASP 6.6.1", "values": {"volume": 17.2, "a": 5.91}, "minus_measured": {"volume": -0.21, "a": -0.024}, "volume_above_measured_percent": -1.2}, {"method": "BLYP", "program": "our DFT code", "values": {"volume": 19.21, "a": 6.132}, "minus_measured": {"volume": 1.8, "a": 0.198}, "volume_above_measured_percent": 10.3, "vCPU_hours": 0.062, "longest_run": "Our DFT code, BLYP single point with band energies (12 atoms, 5×5×5 k-mesh, bands at 36 k-points): 11 s on 4 vCPUs (Intel Xeon)"}, {"method": "PBE", "program": "VASP 6.6.1", "values": {"volume": 17.98, "a": 5.998}, "minus_measured": {"volume": 0.57, "a": 0.064}, "volume_above_measured_percent": 3.3}, {"method": "PBE", "program": "our DFT code", "values": {"volume": 17.98, "a": 5.998}, "minus_measured": {"volume": 0.57, "a": 0.064}, "volume_above_measured_percent": 3.3, "vCPU_hours": 0.064, "longest_run": "Our DFT code, PBE single point with band energies (12 atoms, 108 k-points, bands at 66 k-points): 13 s on 4 vCPUs (Intel Xeon)"}, {"method": "PBEsol", "program": "our DFT code", "values": {"volume": 17.26, "a": 5.917}, "minus_measured": {"volume": -0.15, "a": -0.017}, "volume_above_measured_percent": -0.9, "vCPU_hours": 0.058, "longest_run": "Our DFT code, PBEsol single point with band energies (12 atoms, 108 k-points, bands at 66 k-points): 12 s on 4 vCPUs (Intel Xeon)"}, {"method": "PBEsol", "program": "VASP 6.6.1", "values": {"volume": 17.28, "a": 5.919}, "minus_measured": {"volume": -0.13, "a": -0.015}, "volume_above_measured_percent": -0.8}, {"method": "revPBE", "program": "our DFT code", "values": {"volume": 18.23, "a": 6.026}, "minus_measured": {"volume": 0.82, "a": 0.092}, "volume_above_measured_percent": 4.7, "vCPU_hours": 0.064, "longest_run": "Our DFT code, revPBE single point with band energies (12 atoms, 5×5×5 k-mesh, bands at 48 k-points): 11 s on 4 vCPUs (Intel Xeon)"}, {"method": "RPBE", "program": "our DFT code", "values": {"volume": 18.34, "a": 6.037}, "minus_measured": {"volume": 0.93, "a": 0.103}, "volume_above_measured_percent": 5.3, "vCPU_hours": 0.06, "longest_run": "Our DFT code, RPBE single point with band energies (12 atoms, 5×5×5 k-mesh, bands at 48 k-points): 11 s on 4 vCPUs (Intel Xeon)"}], "GGAs with dispersion forces": [{"method": "BEEF-vdW", "program": "VASP 6.6.1", "values": {"volume": 18.37, "a": 6.041}, "minus_measured": {"volume": 0.96, "a": 0.107}, "volume_above_measured_percent": 5.5}, {"method": "optB86b-vdW", "program": "VASP 6.6.1", "values": {"volume": 17.78, "a": 5.975}, "minus_measured": {"volume": 0.37, "a": 0.041}, "volume_above_measured_percent": 2.1}, {"method": "optB88-vdW", "program": "VASP 6.6.1", "values": {"volume": 18.2, "a": 6.023}, "minus_measured": {"volume": 0.79, "a": 0.089}, "volume_above_measured_percent": 4.5}, {"method": "PBE+D3", "program": "our DFT code", "values": {"volume": 17.44, "a": 5.937}, "minus_measured": {"volume": 0.03, "a": 0.003}, "volume_above_measured_percent": 0.2, "vCPU_hours": 0.064, "longest_run": "Our DFT code, PBE+D3 single point with band energies (12 atoms, 108 k-points, bands at 66 k-points): 13 s on 4 vCPUs (Intel Xeon)"}, {"method": "rev-vdW-DF2", "program": "VASP 6.6.1", "values": {"volume": 17.8, "a": 5.978}, "minus_measured": {"volume": 0.39, "a": 0.044}, "volume_above_measured_percent": 2.2}, {"method": "revPBE+D3", "program": "our DFT code", "values": {"volume": 17.19, "a": 5.909}, "minus_measured": {"volume": -0.22, "a": -0.025}, "volume_above_measured_percent": -1.3, "vCPU_hours": 0.064, "longest_run": "Our DFT code, revPBE+D3 single point with band energies (12 atoms, 108 k-points, bands at 66 k-points): 10 s on 4 vCPUs (Intel Xeon)"}, {"method": "rVV10", "program": "VASP 6.6.1", "values": {"volume": 18.77, "a": 6.084}, "minus_measured": {"volume": 1.36, "a": 0.15}, "volume_above_measured_percent": 7.8}, {"method": "vdW-DF-cx", "program": "VASP 6.6.1", "values": {"volume": 17.52, "a": 5.946}, "minus_measured": {"volume": 0.11, "a": 0.012}, "volume_above_measured_percent": 0.6}, {"method": "vdW-DF2", "program": "VASP 6.6.1", "values": {"volume": 20.11, "a": 6.226}, "minus_measured": {"volume": 2.7, "a": 0.292}, "volume_above_measured_percent": 15.5}, {"method": "vdW-DF3-opt2", "program": "VASP 6.6.1", "values": {"volume": 17.73, "a": 5.97}, "minus_measured": {"volume": 0.32, "a": 0.036}, "volume_above_measured_percent": 1.8}], "meta-GGAs": [{"method": "LAK", "program": "VASP 6.6.1", "values": {"volume": 18.74, "a": 6.081}, "minus_measured": {"volume": 1.33, "a": 0.147}, "volume_above_measured_percent": 7.6}, {"method": "MS2", "program": "VASP 6.6.1", "values": {"volume": 17.52, "a": 5.946}, "minus_measured": {"volume": 0.11, "a": 0.012}, "volume_above_measured_percent": 0.6}, {"method": "OFR2", "program": "VASP 6.6.1", "values": {"volume": 17.45, "a": 5.938}, "minus_measured": {"volume": 0.04, "a": 0.004}, "volume_above_measured_percent": 0.2}, {"method": "revTPSS", "program": "VASP 6.6.1", "values": {"volume": 17.49, "a": 5.943}, "minus_measured": {"volume": 0.08, "a": 0.009}, "volume_above_measured_percent": 0.5}, {"method": "r²SCAN", "program": "our DFT code", "values": {"volume": 17.74, "a": 5.971}, "minus_measured": {"volume": 0.33, "a": 0.037}, "volume_above_measured_percent": 1.9, "vCPU_hours": 0.061, "longest_run": "Our DFT code, r²SCAN single point with band energies (12 atoms, 108 k-points, bands at 66 k-points): 12 s on 4 vCPUs (Intel Xeon)"}, {"method": "r²SCAN", "program": "VASP 6.6.1", "values": {"volume": 17.71, "a": 5.968}, "minus_measured": {"volume": 0.3, "a": 0.034}, "volume_above_measured_percent": 1.7}, {"method": "r²SCAN", "program": "ABINIT 10.8.3", "values": {"volume": 17.79, "a": 5.977}, "minus_measured": {"volume": 0.38, "a": 0.043}, "volume_above_measured_percent": 2.2}, {"method": "r²SCAN+D3", "program": "our DFT code", "values": {"volume": 17.49, "a": 5.943}, "minus_measured": {"volume": 0.08, "a": 0.009}, "volume_above_measured_percent": 0.4, "vCPU_hours": 0.063, "longest_run": "Our DFT code, r²SCAN+D3 single point (12 atoms, 54 k-points, spin-polarised): 10 s on 4 vCPUs (Intel Xeon)"}, {"method": "r²SCAN+D4", "program": "our DFT code", "values": {"volume": 17.58, "a": 5.953}, "minus_measured": {"volume": 0.17, "a": 0.019}, "volume_above_measured_percent": 0.9, "vCPU_hours": 0.061, "longest_run": "Our DFT code, r²SCAN+D4 single point with band energies (12 atoms, 108 k-points, bands at 66 k-points): 13 s on 4 vCPUs (Intel Xeon)"}, {"method": "r²SCAN+rVV10", "program": "our DFT code", "values": {"volume": 17.56, "a": 5.951}, "minus_measured": {"volume": 0.15, "a": 0.017}, "volume_above_measured_percent": 0.8, "vCPU_hours": 0.076, "longest_run": "Our DFT code, r²SCAN+rVV10 single point with band energies (12 atoms, 108 k-points, bands at 66 k-points): 16 s on 4 vCPUs (Intel Xeon 6975P-C)"}, {"method": "r²SCAN-L", "program": "VASP 6.6.1", "values": {"volume": 18.07, "a": 6.008}, "minus_measured": {"volume": 0.66, "a": 0.074}, "volume_above_measured_percent": 3.8}, {"method": "SCAN", "program": "VASP 6.6.1", "values": {"volume": 17.54, "a": 5.948}, "minus_measured": {"volume": 0.13, "a": 0.014}, "volume_above_measured_percent": 0.7}], "hybrid functionals": [{"method": "B3LYP", "program": "our DFT code", "values": {"volume": 18.5, "a": 6.055}, "minus_measured": {"volume": 1.09, "a": 0.121}, "volume_above_measured_percent": 6.2, "vCPU_hours": 1.9, "longest_run": "Our DFT code, B3LYP relaxation (12 atoms, 54 k-points, 5 steps): 1.9 min on 16 vCPUs (AMD EPYC)"}, {"method": "HSE06", "program": "our DFT code", "values": {"volume": 17.4, "a": 5.933}, "minus_measured": {"volume": -0.01, "a": -0.001}, "volume_above_measured_percent": -0.1, "vCPU_hours": 1.5, "longest_run": "Our DFT code, HSE06 single point (12 atoms, 54 k-points, spin-polarised): 1.9 min on 16 vCPUs (Intel Xeon)"}, {"method": "HSE06", "program": "VASP 6.6.1", "values": {"volume": 17.39, "a": 5.931}, "minus_measured": {"volume": -0.02, "a": -0.003}, "volume_above_measured_percent": -0.2}, {"method": "HSE06+D3", "program": "our DFT code", "values": {"volume": 16.8, "a": 5.863}, "minus_measured": {"volume": -0.61, "a": -0.071}, "volume_above_measured_percent": -3.5, "vCPU_hours": 1.4, "longest_run": "Our DFT code, HSE06+D3 relaxation (12 atoms, 54 k-points, 5 steps): 70 s on 16 vCPUs (Intel Xeon)"}, {"method": "HSEsol", "program": "our DFT code", "values": {"volume": 16.98, "a": 5.885}, "minus_measured": {"volume": -0.43, "a": -0.049}, "volume_above_measured_percent": -2.5, "vCPU_hours": 1.7, "longest_run": "Our DFT code, HSEsol relaxation (12 atoms, 54 k-points, 5 steps): 1.8 min on 16 vCPUs (AMD EPYC)"}, {"method": "PBE0", "program": "our DFT code", "values": {"volume": 17.42, "a": 5.935}, "minus_measured": {"volume": 0.01, "a": 0.001}, "volume_above_measured_percent": 0.1, "vCPU_hours": 2.8, "longest_run": "Our DFT code, PBE0 single point with band energies (12 atoms, 5×5×5 k-mesh, bands at 1 k-point): 3.3 min on 16 vCPUs (Intel Xeon)"}, {"method": "r²SCAN0", "program": "our DFT code", "values": {"volume": 17.37, "a": 5.929}, "minus_measured": {"volume": -0.04, "a": -0.005}, "volume_above_measured_percent": -0.2, "vCPU_hours": 1.4, "longest_run": "Our DFT code, r²SCAN0 single point (12 atoms, 54 k-points, spin-polarised): 78 s on 16 vCPUs (Intel Xeon)"}, {"method": "r²SCANh", "program": "our DFT code", "values": {"volume": 17.56, "a": 5.95}, "minus_measured": {"volume": 0.15, "a": 0.016}, "volume_above_measured_percent": 0.8, "vCPU_hours": 1.3, "longest_run": "Our DFT code, r²SCANh relaxation (12 atoms, 54 k-points, 5 steps): 72 s on 16 vCPUs (AMD EPYC)"}]}}